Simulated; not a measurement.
{"formula": "LuIr2", "space_group": "Fd-3m", "property": "cell", "units": {"volume": "Å³ per atom", "a": "Å"}, "notes": ["The measured volume is a single paper's, mostly at room temperature, and other papers' can differ from it by 1 or 2%.", "A calculated cell leaves out zero-point and thermal expansion, unless its method names them.", "The starting structure is a measured one from the Crystallography Open Database, with 6 atoms in the primitive cell.", "A method without structure_from relaxed the crystal itself. Its time sums all of its runs on this crystal, with any search of magnetic orders. A method with structure_from starts from that ground state, whose runs its time leaves out, and so does one with relaxed_again_from, which then relaxes the crystal by its own method. Runs on elements and free atoms, which many crystals share, are mostly left out too. Machines differ, so like runs' times can differ severalfold. K-points are counted before symmetry."], "measured": [{"quantity": "volume", "value": 17.25, "conditions": "at an unlisted temperature", "source": "Takano et al., Solid State Communications 61, 611, 1987; COD 1522985"}, {"quantity": "a", "value": 7.453, "conditions": "at an unlisted temperature", "source": "Takano et al., Solid State Communications 61, 611, 1987; COD 1522985"}], "calculated": {"learned potentials": [{"method": "MACE-MPA-0 (a learned potential that was trained on PBE), at its own relaxed structure and not DFT's", "program": "UPET 0.3.1; MACE 0.3.16; ASE 3.30", "calculation": "a look by learned potentials", "values": {"volume": 17.66}, "minus_measured": {"volume": 0.41}, "vCPU_hours": 0.24, "longest_run": "The learned potentials MACE-MPA-0, PET-MAD, PET-OMat and PET-OMATPES, relaxation in each (2 atoms): 32 s on 4 vCPUs (AMD EPYC)", "time_is_shared_with": ["PET-MAD", "PET-OMATPES", "PET-OMat"]}, {"method": "PET-MAD (a learned potential that was trained on r²SCAN), at its own relaxed structure and not DFT's", "program": "UPET 0.3.1; MACE 0.3.16; ASE 3.30", "calculation": "a look by learned potentials", "values": {"volume": 17.23}, "minus_measured": {"volume": -0.02}, "vCPU_hours": 0.24, "longest_run": "The learned potentials MACE-MPA-0, PET-MAD, PET-OMat and PET-OMATPES, relaxation in each (2 atoms): 32 s on 4 vCPUs (AMD EPYC)", "time_is_shared_with": ["PET-OMATPES", "PET-OMat", "MACE-MPA-0"]}, {"method": "PET-OMat (a learned potential that was trained on PBE), at its own relaxed structure and not DFT's", "program": "UPET 0.3.1; MACE 0.3.16; ASE 3.30", "calculation": "a look by learned potentials", "values": {"volume": 17.64}, "minus_measured": {"volume": 0.39}, "vCPU_hours": 0.24, "longest_run": "The learned potentials MACE-MPA-0, PET-MAD, PET-OMat and PET-OMATPES, relaxation in each (2 atoms): 32 s on 4 vCPUs (AMD EPYC)", "time_is_shared_with": ["PET-MAD", "PET-OMATPES", "MACE-MPA-0"]}, {"method": "PET-OMATPES (a learned potential that was trained on r²SCAN), at its own relaxed structure and not DFT's", "program": "UPET 0.3.1; MACE 0.3.16; ASE 3.30", "calculation": "a look by learned potentials", "values": {"volume": 17.36}, "minus_measured": {"volume": 0.11}, "vCPU_hours": 0.24, "longest_run": "The learned potentials MACE-MPA-0, PET-MAD, PET-OMat and PET-OMATPES, relaxation in each (2 atoms): 32 s on 4 vCPUs (AMD EPYC)", "time_is_shared_with": ["PET-MAD", "PET-OMat", "MACE-MPA-0"]}], "the local density approximation": [{"method": "LDA", "program": "our DFT code", "values": {"volume": 16.7, "a": 7.373}, "minus_measured": {"volume": -0.55, "a": -0.08}, "volume_above_measured_percent": -3.2, "vCPU_hours": 0.028, "longest_run": "Our DFT code, LDA single point with band energies (6 atoms, 432 k-points, bands at 96 k-points): 5 s on 4 vCPUs (AMD EPYC)"}], "GGAs": [{"method": "AM05", "program": "VASP 6.6.1", "values": {"volume": 17.0, "a": 7.418}, "minus_measured": {"volume": -0.25, "a": -0.035}, "volume_above_measured_percent": -1.4}, {"method": "BLYP", "program": "our DFT code", "values": {"volume": 18.46, "a": 7.624}, "minus_measured": {"volume": 1.21, "a": 0.171}, "volume_above_measured_percent": 7.0, "vCPU_hours": 0.028, "longest_run": "Our DFT code, BLYP single point with band energies (6 atoms, 432 k-points, bands at 72 k-points): 5 s on 4 vCPUs (AMD EPYC)"}, {"method": "PBE", "program": "VASP 6.6.1", "values": {"volume": 17.72, "a": 7.52}, "minus_measured": {"volume": 0.47, "a": 0.067}, "volume_above_measured_percent": 2.7}, {"method": "PBE", "program": "our DFT code", "values": {"volume": 17.68, "a": 7.514}, "minus_measured": {"volume": 0.43, "a": 0.061}, "volume_above_measured_percent": 2.5, "vCPU_hours": 0.037, "longest_run": "Our DFT code, PBE relaxation (6 atoms, 7×7×7 k-mesh, 5 steps): 11 s on 4 vCPUs (AMD EPYC)"}, {"method": "PBEsol", "program": "our DFT code", "values": {"volume": 17.06, "a": 7.425}, "minus_measured": {"volume": -0.19, "a": -0.028}, "volume_above_measured_percent": -1.1, "vCPU_hours": 0.028, "longest_run": "Our DFT code, PBEsol single point with band energies (6 atoms, 432 k-points, bands at 83 k-points): 5 s on 4 vCPUs (AMD EPYC)"}, {"method": "PBEsol", "program": "VASP 6.6.1", "values": {"volume": 17.09, "a": 7.43}, "minus_measured": {"volume": -0.16, "a": -0.023}, "volume_above_measured_percent": -0.9}, {"method": "revPBE", "program": "our DFT code", "values": {"volume": 17.91, "a": 7.546}, "minus_measured": {"volume": 0.66, "a": 0.093}, "volume_above_measured_percent": 3.8, "vCPU_hours": 0.028, "longest_run": "Our DFT code, revPBE single point with band energies (6 atoms, 432 k-points, bands at 72 k-points): 5 s on 4 vCPUs (AMD EPYC)"}, {"method": "RPBE", "program": "our DFT code", "values": {"volume": 18.0, "a": 7.559}, "minus_measured": {"volume": 0.75, "a": 0.106}, "volume_above_measured_percent": 4.3, "vCPU_hours": 0.032, "longest_run": "Our DFT code, RPBE relaxation (6 atoms, 7×7×7 k-mesh, 5 steps): 7 s on 4 vCPUs (AMD EPYC)"}], "GGAs with dispersion forces": [{"method": "BEEF-vdW", "program": "VASP 6.6.1", "values": {"volume": 17.86, "a": 7.539}, "minus_measured": {"volume": 0.61, "a": 0.086}, "volume_above_measured_percent": 3.5}, {"method": "optB86b-vdW", "program": "VASP 6.6.1", "values": {"volume": 17.36, "a": 7.469}, "minus_measured": {"volume": 0.11, "a": 0.016}, "volume_above_measured_percent": 0.6}, {"method": "optB88-vdW", "program": "VASP 6.6.1", "values": {"volume": 17.66, "a": 7.511}, "minus_measured": {"volume": 0.41, "a": 0.058}, "volume_above_measured_percent": 2.4}, {"method": "PBE+D3", "program": "our DFT code", "values": {"volume": 17.21, "a": 7.448}, "minus_measured": {"volume": -0.04, "a": -0.005}, "volume_above_measured_percent": -0.2, "vCPU_hours": 0.038, "longest_run": "Our DFT code, PBE+D3 relaxation (6 atoms, 7×7×7 k-mesh, 4 steps): 11 s on 4 vCPUs (AMD EPYC)"}, {"method": "rev-vdW-DF2", "program": "VASP 6.6.1", "values": {"volume": 17.4, "a": 7.475}, "minus_measured": {"volume": 0.15, "a": 0.022}, "volume_above_measured_percent": 0.9}, {"method": "revPBE+D3", "program": "our DFT code", "values": {"volume": 17.03, "a": 7.422}, "minus_measured": {"volume": -0.22, "a": -0.031}, "volume_above_measured_percent": -1.2, "vCPU_hours": 0.03, "longest_run": "Our DFT code, revPBE+D3 single point with band energies (6 atoms, 432 k-points, bands at 83 k-points): 5 s on 4 vCPUs (AMD EPYC)"}, {"method": "rVV10", "program": "VASP 6.6.1", "values": {"volume": 18.16, "a": 7.582}, "minus_measured": {"volume": 0.91, "a": 0.129}, "volume_above_measured_percent": 5.3}, {"method": "vdW-DF-cx", "program": "VASP 6.6.1", "values": {"volume": 17.15, "a": 7.439}, "minus_measured": {"volume": -0.1, "a": -0.014}, "volume_above_measured_percent": -0.6}, {"method": "vdW-DF2", "program": "VASP 6.6.1", "values": {"volume": 19.06, "a": 7.706}, "minus_measured": {"volume": 1.81, "a": 0.253}, "volume_above_measured_percent": 10.5}, {"method": "vdW-DF3-opt2", "program": "VASP 6.6.1", "values": {"volume": 17.36, "a": 7.468}, "minus_measured": {"volume": 0.11, "a": 0.015}, "volume_above_measured_percent": 0.6}], "meta-GGAs": [{"method": "LAK", "program": "VASP 6.6.1", "values": {"volume": 17.75, "a": 7.524}, "minus_measured": {"volume": 0.5, "a": 0.071}, "volume_above_measured_percent": 2.9}, {"method": "MS2", "program": "VASP 6.6.1", "values": {"volume": 17.05, "a": 7.423}, "minus_measured": {"volume": -0.2, "a": -0.03}, "volume_above_measured_percent": -1.2}, {"method": "OFR2", "program": "VASP 6.6.1", "values": {"volume": 17.13, "a": 7.435}, "minus_measured": {"volume": -0.12, "a": -0.018}, "volume_above_measured_percent": -0.7}, {"method": "r²SCAN", "program": "our DFT code", "values": {"volume": 17.32, "a": 7.463}, "minus_measured": {"volume": 0.07, "a": 0.01}, "volume_above_measured_percent": 0.4, "vCPU_hours": 0.038, "longest_run": "Our DFT code, r²SCAN single point with band energies (6 atoms, 432 k-points, bands at 83 k-points): 6 s on 4 vCPUs (AMD EPYC)"}, {"method": "r²SCAN", "program": "VASP 6.6.1", "values": {"volume": 17.36, "a": 7.469}, "minus_measured": {"volume": 0.11, "a": 0.016}, "volume_above_measured_percent": 0.7}, {"method": "r²SCAN", "program": "ABINIT 10.8.3", "values": {"volume": 17.43, "a": 7.479}, "minus_measured": {"volume": 0.18, "a": 0.026}, "volume_above_measured_percent": 1.0}, {"method": "r²SCAN+D3", "program": "our DFT code", "values": {"volume": 17.12, "a": 7.434}, "minus_measured": {"volume": -0.13, "a": -0.019}, "volume_above_measured_percent": -0.8, "vCPU_hours": 0.036, "longest_run": "Our DFT code, r²SCAN+D3 single point with band energies (6 atoms, 432 k-points, bands at 83 k-points): 6 s on 4 vCPUs (AMD EPYC)"}, {"method": "r²SCAN+D4", "program": "our DFT code", "values": {"volume": 17.19, "a": 7.444}, "minus_measured": {"volume": -0.06, "a": -0.009}, "volume_above_measured_percent": -0.4, "vCPU_hours": 0.033, "longest_run": "Our DFT code, r²SCAN+D4 single point with band energies (6 atoms, 432 k-points, bands at 83 k-points): 6 s on 4 vCPUs (AMD EPYC)"}, {"method": "r²SCAN+rVV10", "program": "our DFT code", "values": {"volume": 17.14, "a": 7.437}, "minus_measured": {"volume": -0.11, "a": -0.016}, "volume_above_measured_percent": -0.6, "vCPU_hours": 0.04, "longest_run": "Our DFT code, r²SCAN+rVV10 single point with band energies (6 atoms, 432 k-points, bands at 83 k-points): 7 s on 4 vCPUs (AMD EPYC)"}, {"method": "SCAN", "program": "VASP 6.6.1", "values": {"volume": 16.88, "a": 7.4}, "minus_measured": {"volume": -0.37, "a": -0.053}, "volume_above_measured_percent": -2.1}], "hybrid functionals": [{"method": "B3LYP", "program": "our DFT code", "values": {"volume": 17.97, "a": 7.555}, "minus_measured": {"volume": 0.72, "a": 0.102}, "volume_above_measured_percent": 4.2, "vCPU_hours": 1.1, "longest_run": "Our DFT code, B3LYP single point (6 atoms, 5×5×5 k-mesh, spin-polarised): 1.9 min on 16 vCPUs (AMD EPYC)"}, {"method": "HSE06", "program": "our DFT code", "values": {"volume": 17.28, "a": 7.457}, "minus_measured": {"volume": 0.03, "a": 0.004}, "volume_above_measured_percent": 0.2, "vCPU_hours": 0.71, "longest_run": "Our DFT code, HSE06 single point (6 atoms, 5×5×5 k-mesh, spin-polarised): 54 s on 16 vCPUs (AMD EPYC)"}, {"method": "HSE06", "program": "VASP 6.6.1", "values": {"volume": 17.33, "a": 7.465}, "minus_measured": {"volume": 0.08, "a": 0.012}, "volume_above_measured_percent": 0.5}, {"method": "HSE06+D3", "program": "our DFT code", "values": {"volume": 16.68, "a": 7.369}, "minus_measured": {"volume": -0.57, "a": -0.084}, "volume_above_measured_percent": -3.3, "vCPU_hours": 0.54, "longest_run": "Our DFT code, HSE06+D3 relaxation (6 atoms, 5×5×5 k-mesh, 5 steps): 42 s on 16 vCPUs (AMD EPYC)"}, {"method": "HSEsol", "program": "our DFT code", "values": {"volume": 16.91, "a": 7.403}, "minus_measured": {"volume": -0.34, "a": -0.05}, "volume_above_measured_percent": -2.0, "vCPU_hours": 0.87, "longest_run": "Our DFT code, HSEsol single point (6 atoms, 5×5×5 k-mesh, spin-polarised): 1.8 min on 16 vCPUs (AMD EPYC)"}, {"method": "PBE0", "program": "our DFT code", "values": {"volume": 17.29, "a": 7.459}, "minus_measured": {"volume": 0.04, "a": 0.006}, "volume_above_measured_percent": 0.2, "vCPU_hours": 0.99, "longest_run": "Our DFT code, PBE0 single point (6 atoms, 5×5×5 k-mesh, spin-polarised): 83 s on 16 vCPUs (Intel Xeon)"}, {"method": "r²SCAN0", "program": "our DFT code", "values": {"volume": 17.09, "a": 7.43}, "minus_measured": {"volume": -0.16, "a": -0.023}, "volume_above_measured_percent": -0.9, "vCPU_hours": 1.3, "longest_run": "Our DFT code, r²SCAN0 relaxation (6 atoms, 5×5×5 k-mesh, 5 steps): 98 s on 16 vCPUs (Intel Xeon)"}, {"method": "r²SCANh", "program": "our DFT code", "values": {"volume": 17.23, "a": 7.451}, "minus_measured": {"volume": -0.02, "a": -0.002}, "volume_above_measured_percent": -0.1, "vCPU_hours": 1.8, "longest_run": "Our DFT code, r²SCANh single point (6 atoms, 5×5×5 k-mesh, spin-polarised): 3.4 min on 16 vCPUs (AMD EPYC)"}]}, "without_a_value": [{"methods": ["revTPSS in VASP"], "why": "Our set-up doesn't run it."}, {"methods": ["r²SCAN-L in VASP"], "why": "Our set-up doesn't run it."}]}